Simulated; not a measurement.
{"formula": "Ba2Cu3O4Cl2", "space_group": "I4/mmm", "property": "magnetic order and moments", "units": {"spin moment of Cu": "μB"}, "notes": ["A real order can be non-collinear, or repeat over a longer distance than any of the few arrangements that are calculated.", "An ordered moment that is measured by neutrons includes the orbital part, and in an antiferromagnet is lowered by zero-point fluctuations of the spins, while a calculated one is the spin within a sphere.", "An atom's calculated moment is the spin within a sphere whose radius is about 0.4 of its shortest bond. That isn't what is measured: in an ionic crystal it leaves out part of the ion's spin, a tenth in one test. So no difference from a measured moment is worked out.", "A calculated order is given here only by its sort, so an antiferromagnetic one may have another pattern than the measured one.", "The measured volume is a single paper's, mostly at room temperature, and other papers' can differ from it by 1 or 2%.", "A hybrid's magnetic order is among a few collinear orders from r²SCAN's search.", "A ground state's spin moment of Cu is of the spin within an atomic sphere.", "A ground state's magnetic order is among collinear orders.", "The starting structure is a measured one from the Crystallography Open Database, with 11 atoms in the primitive cell.", "The ground states with a U are in r²SCAN+U (U = 3 eV on Cu).", "Each ground state has the lowest of a few collinear magnetic orders, which needn't be the real crystal's.", "A method without structure_from relaxed the crystal itself. Its time sums all of its runs on this crystal, with any search of magnetic orders. A method with structure_from starts from that ground state, whose runs its time leaves out, and so does one with relaxed_again_from, which then relaxes the crystal by its own method. Runs on elements and free atoms, which many crystals share, are mostly left out too. Machines differ, so like runs' times can differ severalfold. K-points are counted before symmetry."], "notes_on_several_methods": [{"methods": ["LDA", "AM05", "BLYP", "PBE", "PBEsol", "revPBE", "RPBE", "BEEF-vdW", "optB86b-vdW", "optB88-vdW", "PBE+D3", "rev-vdW-DF2", "revPBE+D3", "rVV10", "vdW-DF-cx", "vdW-DF2", "vdW-DF3-opt2", "revTPSS", "r²SCAN", "r²SCAN+D3", "r²SCAN+D4", "r²SCAN+rVV10", "SCAN"], "note": "The ground state's runs didn't search the filling of the open d or f shell, so a state of lower energy, perhaps with a gap, may have been missed."}], "measured": [{"quantity": "magnetic order", "value": "antiferromagnetic", "conditions": "at 5 K, by neutron diffraction, on a powder", "source": "Babkevich et al., arXiv:1704.04287, 2017"}, {"quantity": "ordered moment of Cu", "value": 0.61, "conditions": "the larger of two copper sites' nearly equal moments, at 5 K, by neutron diffraction, on a powder", "source": "Babkevich et al., arXiv:1704.04287, 2017"}], "calculated": {"the local density approximation": [{"method": "LDA", "program": "our DFT code", "qualified_as": {"magnetic order": "undecided"}, "values": {"magnetic order": "ferromagnetic", "spin moment of Cu": 0.34}, "volume_above_measured_percent": -5.3, "vCPU_hours": 0.85, "longest_run": "Our DFT code, LDA single point (22 atoms, 256 k-points, spin-polarised): 49 s on 16 vCPUs (Intel Xeon)"}], "GGAs": [{"method": "AM05", "program": "VASP 6.6.1", "qualified_as": {"magnetic order": "undecided"}, "values": {"magnetic order": "ferromagnetic", "spin moment of Cu": 0.23}, "volume_above_measured_percent": 1.8}, {"method": "BLYP", "program": "our DFT code", "qualified_as": {"magnetic order": "undecided"}, "values": {"magnetic order": "ferromagnetic", "spin moment of Cu": 0.41}, "volume_above_measured_percent": 11.4, "vCPU_hours": 0.84, "longest_run": "Our DFT code, BLYP single point (22 atoms, 196 k-points, spin-polarised): 78 s on 16 vCPUs (AMD EPYC)"}, {"method": "PBE", "program": "our DFT code", "qualified_as": {"magnetic order": "undecided"}, "values": {"magnetic order": "ferromagnetic", "spin moment of Cu": 0.43}, "volume_above_measured_percent": 5.6, "vCPU_hours": 1.2, "longest_run": "Our DFT code, PBE single point (44 atoms, 144 k-points, spin-polarised): 82 s on 16 vCPUs (AMD EPYC)"}, {"method": "PBEsol", "program": "our DFT code", "qualified_as": {"magnetic order": "undecided"}, "values": {"magnetic order": "ferromagnetic", "spin moment of Cu": 0.4}, "volume_above_measured_percent": -0.9, "vCPU_hours": 0.87, "longest_run": "Our DFT code, PBEsol single point (44 atoms, 64 k-points, spin-polarised, light settings): 66 s on 16 vCPUs (AMD EPYC)"}, {"method": "revPBE", "program": "our DFT code", "qualified_as": {"magnetic order": "undecided"}, "values": {"magnetic order": "ferromagnetic", "spin moment of Cu": 0.43}, "volume_above_measured_percent": 10.1, "vCPU_hours": 1.3, "longest_run": "Our DFT code, revPBE single point (44 atoms, 144 k-points, spin-polarised): 87 s on 16 vCPUs (AMD EPYC)"}, {"method": "RPBE", "program": "our DFT code", "qualified_as": {"magnetic order": "undecided"}, "values": {"magnetic order": "antiferromagnetic", "spin moment of Cu": 0.44}, "volume_above_measured_percent": 11.6, "vCPU_hours": 0.63, "longest_run": "Our DFT code, RPBE single point with band energies (22 atoms, 196 k-points, bands at 118 k-points, spin-polarised): 42 s on 16 vCPUs (AMD EPYC)"}], "GGAs with dispersion forces": [{"method": "BEEF-vdW", "program": "VASP 6.6.1", "qualified_as": {"magnetic order": "undecided"}, "values": {"magnetic order": "ferromagnetic", "spin moment of Cu": 0.46}, "volume_above_measured_percent": 7.6}, {"method": "optB86b-vdW", "program": "VASP 6.6.1", "qualified_as": {"magnetic order": "undecided"}, "values": {"magnetic order": "ferromagnetic", "spin moment of Cu": 0.43}, "volume_above_measured_percent": 0.3}, {"method": "optB88-vdW", "program": "VASP 6.6.1", "qualified_as": {"magnetic order": "undecided"}, "values": {"magnetic order": "ferromagnetic", "spin moment of Cu": 0.43}, "volume_above_measured_percent": 1.7}, {"method": "PBE+D3", "program": "our DFT code", "qualified_as": {"magnetic order": "undecided"}, "values": {"magnetic order": "ferromagnetic", "spin moment of Cu": 0.41}, "volume_above_measured_percent": 0.4, "vCPU_hours": 0.83, "longest_run": "Our DFT code, PBE+D3 relaxation (22 atoms, 256 k-points, spin-polarised, 4 steps): 36 s on 16 vCPUs (AMD EPYC)"}, {"method": "rev-vdW-DF2", "program": "VASP 6.6.1", "qualified_as": {"magnetic order": "undecided"}, "values": {"magnetic order": "ferromagnetic", "spin moment of Cu": 0.42}, "volume_above_measured_percent": 1.1}, {"method": "revPBE+D3", "program": "our DFT code", "qualified_as": {"magnetic order": "undecided"}, "values": {"magnetic order": "ferromagnetic", "spin moment of Cu": 0.43}, "volume_above_measured_percent": -0.2, "vCPU_hours": 1.0, "longest_run": "Our DFT code, revPBE+D3 single point (11 atoms, 512 k-points, spin-polarised): 88 s on 16 vCPUs (Intel Xeon)"}, {"method": "rVV10", "program": "VASP 6.6.1", "qualified_as": {"magnetic order": "undecided"}, "values": {"magnetic order": "ferromagnetic", "spin moment of Cu": 0.45}, "volume_above_measured_percent": 2.8}, {"method": "vdW-DF-cx", "program": "VASP 6.6.1", "qualified_as": {"magnetic order": "undecided"}, "values": {"magnetic order": "ferromagnetic", "spin moment of Cu": 0.42}, "volume_above_measured_percent": -0.9}, {"method": "vdW-DF2", "program": "VASP 6.6.1", "qualified_as": {"magnetic order": "undecided"}, "values": {"magnetic order": "ferromagnetic", "spin moment of Cu": 0.45}, "volume_above_measured_percent": 10.3}, {"method": "vdW-DF3-opt2", "program": "VASP 6.6.1", "qualified_as": {"magnetic order": "undecided"}, "values": {"magnetic order": "ferromagnetic", "spin moment of Cu": 0.42}, "volume_above_measured_percent": 0.2}], "meta-GGAs": [{"method": "LAK", "program": "VASP 6.6.1", "qualified_as": {"magnetic order": "undecided"}, "values": {"magnetic order": "ferrimagnetic", "spin moment of Cu": 0.69}, "volume_above_measured_percent": 4.4}, {"method": "MS2", "program": "VASP 6.6.1", "qualified_as": {"magnetic order": "undecided"}, "values": {"magnetic order": "ferrimagnetic", "spin moment of Cu": 0.68}, "volume_above_measured_percent": 1.7}, {"method": "revTPSS", "program": "VASP 6.6.1", "qualified_as": {"magnetic order": "undecided"}, "values": {"magnetic order": "ferromagnetic", "spin moment of Cu": 0.5}, "volume_above_measured_percent": 2.4}, {"method": "r²SCAN", "program": "our DFT code", "qualified_as": {"magnetic order": "undecided"}, "values": {"magnetic order": "ferrimagnetic", "spin moment of Cu": 0.63}, "volume_above_measured_percent": 1.7, "vCPU_hours": 1.6, "longest_run": "Our DFT code, r²SCAN single point with band energies (11 atoms, 400 k-points, bands at 184 k-points, spin-polarised): 44 s on 16 vCPUs (Intel Xeon)"}, {"method": "r²SCAN", "program": "VASP 6.6.1", "qualified_as": {"magnetic order": "undecided"}, "values": {"magnetic order": "ferrimagnetic", "spin moment of Cu": 0.63}, "volume_above_measured_percent": 1.7}, {"method": "r²SCAN+D3", "program": "our DFT code", "qualified_as": {"magnetic order": "undecided"}, "values": {"magnetic order": "ferrimagnetic", "spin moment of Cu": 0.63}, "volume_above_measured_percent": -0.6, "vCPU_hours": 1.5, "longest_run": "Our DFT code, r²SCAN+D3 single point with band energies (11 atoms, 512 k-points, bands at 184 k-points, spin-polarised): 48 s on 16 vCPUs (AMD EPYC)"}, {"method": "r²SCAN+D4", "program": "our DFT code", "qualified_as": {"magnetic order": "undecided"}, "values": {"magnetic order": "ferrimagnetic", "spin moment of Cu": 0.63}, "volume_above_measured_percent": 0.1, "vCPU_hours": 1.7, "longest_run": "Our DFT code, r²SCAN+D4 single point (22 atoms, 64 k-points, spin-polarised, light settings): 70 s on 16 vCPUs (Intel Xeon)"}, {"method": "r²SCAN+rVV10", "program": "our DFT code", "qualified_as": {"magnetic order": "undecided"}, "values": {"magnetic order": "ferrimagnetic", "spin moment of Cu": 0.63}, "volume_above_measured_percent": -1.0, "vCPU_hours": 1.8, "longest_run": "Our DFT code, r²SCAN+rVV10 single point with band energies (11 atoms, 512 k-points, bands at 20 k-points, spin-polarised): 74 s on 16 vCPUs (Intel Xeon)"}, {"method": "SCAN", "program": "VASP 6.6.1", "qualified_as": {"magnetic order": "undecided"}, "values": {"magnetic order": "ferrimagnetic", "spin moment of Cu": 0.68}, "volume_above_measured_percent": 0.9}], "functionals with a Hubbard U": [{"method": "r²SCAN+U", "program": "our DFT code", "qualified_as": {"magnetic order": "undecided"}, "values": {"magnetic order": "ferrimagnetic", "spin moment of Cu": 0.68}, "volume_above_measured_percent": 1.4, "vCPU_hours": 1.6, "longest_run": "Our DFT code, r²SCAN+U search for the lowest filling of the orbitals (11 atoms, 16 k-points, spin-polarised, light settings): 90 s on 4 vCPUs (AMD EPYC)"}], "hybrid functionals": [{"method": "B3LYP", "program": "our DFT code", "qualified_as": {"magnetic order": "undecided"}, "values": {"magnetic order": "ferrimagnetic", "spin moment of Cu": 0.69}, "volume_above_measured_percent": 7.1, "vCPU_hours": 19, "longest_run": "Our DFT code, B3LYP relaxation (11 atoms, 75 k-points, spin-polarised, 6 steps): 20 min on 16 vCPUs (Intel Xeon)"}, {"method": "HSE06", "program": "our DFT code", "qualified_as": {"magnetic order": "undecided"}, "values": {"magnetic order": "ferrimagnetic", "spin moment of Cu": 0.72}, "volume_above_measured_percent": 2.3, "vCPU_hours": 13, "longest_run": "Our DFT code, PBEsol+U search for the lowest filling of the orbitals (11 atoms, 16 k-points, spin-polarised, light settings): 5.9 min on 4 vCPUs (Intel Xeon)"}, {"method": "HSE06+D3", "program": "our DFT code", "qualified_as": {"magnetic order": "undecided"}, "values": {"magnetic order": "ferrimagnetic", "spin moment of Cu": 0.72}, "volume_above_measured_percent": -4.1, "vCPU_hours": 7.3, "longest_run": "Our DFT code, PBEsol+U search for the lowest filling of the orbitals (11 atoms, 16 k-points, spin-polarised, light settings): 5.5 min on 4 vCPUs (Intel Xeon)"}, {"method": "HSEsol", "program": "our DFT code", "qualified_as": {"magnetic order": "undecided"}, "values": {"magnetic order": "ferrimagnetic", "spin moment of Cu": 0.71}, "volume_above_measured_percent": -2.0, "vCPU_hours": 30, "longest_run": "Our DFT code, HSEsol relaxation (11 atoms, 75 k-points, spin-polarised, 5 steps): 16 min on 16 vCPUs (Intel Xeon)"}, {"method": "PBE0", "program": "our DFT code", "qualified_as": {"magnetic order": "undecided"}, "values": {"magnetic order": "ferrimagnetic", "spin moment of Cu": 0.72}, "volume_above_measured_percent": 2.2, "vCPU_hours": 14, "longest_run": "Our DFT code, PBEsol+U search for the lowest filling of the orbitals (11 atoms, 16 k-points, spin-polarised, light settings): 5.9 min on 4 vCPUs (Intel Xeon)"}, {"method": "r²SCAN0", "program": "our DFT code", "qualified_as": {"magnetic order": "undecided"}, "values": {"magnetic order": "ferrimagnetic", "spin moment of Cu": 0.76}, "volume_above_measured_percent": 0.3, "vCPU_hours": 16, "longest_run": "Our DFT code, r²SCAN0 relaxation (11 atoms, 75 k-points, spin-polarised, 5 steps): 6.5 min on 16 vCPUs (Intel Xeon)"}, {"method": "r²SCANh", "program": "our DFT code", "qualified_as": {"magnetic order": "undecided"}, "values": {"magnetic order": "ferrimagnetic", "spin moment of Cu": 0.7}, "volume_above_measured_percent": 1.2, "vCPU_hours": 15, "longest_run": "Our DFT code, r²SCANh relaxation (11 atoms, 75 k-points, spin-polarised, 5 steps): 11 min on 16 vCPUs (AMD EPYC)"}]}, "without_a_value": [{"methods": ["OFR2 in VASP"], "why": "Our set-up doesn't run it."}]}